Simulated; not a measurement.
{"formula": "Cs2SO4", "space_group": "Pnma", "property": "cell", "units": {"volume": "Å³ per atom", "a": "Å", "b": "Å", "c": "Å"}, "notes": ["The measured volume is a single paper's, mostly at room temperature, and other papers' can differ from it by 1 or 2%.", "A calculated cell leaves out zero-point and thermal expansion, unless its method names them.", "The starting structure is a measured one from the Crystallography Open Database, with 28 atoms in the primitive cell.", "A method without structure_from relaxed the crystal itself. Its time sums all of its runs on this crystal, with any search of magnetic orders. A method with structure_from starts from that ground state, whose runs its time leaves out, and so does one with relaxed_again_from, which then relaxes the crystal by its own method. Runs on elements and free atoms, which many crystals share, are mostly left out too. Machines differ, so like runs' times can differ severalfold. K-points are counted before symmetry."], "measured": [{"quantity": "volume", "value": 20.13, "conditions": "at an unlisted temperature", "source": "Weber et al., Journal of Physics: Condensed Matter 1, 8543, 1989; COD 1530987"}, {"quantity": "a", "value": 8.239, "conditions": "at an unlisted temperature", "source": "Weber et al., Journal of Physics: Condensed Matter 1, 8543, 1989; COD 1530987"}, {"quantity": "b", "value": 6.256, "conditions": "at an unlisted temperature", "source": "Weber et al., Journal of Physics: Condensed Matter 1, 8543, 1989; COD 1530987"}, {"quantity": "c", "value": 10.937, "conditions": "at an unlisted temperature", "source": "Weber et al., Journal of Physics: Condensed Matter 1, 8543, 1989; COD 1530987"}], "calculated": {"learned potentials": [{"method": "MACE-MPA-0 (a learned potential that was trained on PBE), at its own relaxed structure and not DFT's", "program": "UPET 0.3.1; MACE 0.3.16; ASE 3.30", "calculation": "a look by learned potentials", "values": {"volume": 21.71}, "minus_measured": {"volume": 1.58}, "vCPU_hours": 0.59, "longest_run": "The learned potentials MACE-MPA-0, PET-MAD, PET-OMat and PET-OMATPES, relaxation in each (32 atoms): 1.9 min on 4 vCPUs (AMD EPYC)", "time_is_shared_with": ["PET-MAD", "PET-OMATPES", "PET-OMat"]}, {"method": "PET-MAD (a learned potential that was trained on r²SCAN), at its own relaxed structure and not DFT's", "program": "UPET 0.3.1; MACE 0.3.16; ASE 3.30", "calculation": "a look by learned potentials", "values": {"volume": 20.11}, "minus_measured": {"volume": -0.02}, "vCPU_hours": 0.59, "longest_run": "The learned potentials MACE-MPA-0, PET-MAD, PET-OMat and PET-OMATPES, relaxation in each (32 atoms): 1.9 min on 4 vCPUs (AMD EPYC)", "time_is_shared_with": ["PET-OMATPES", "PET-OMat", "MACE-MPA-0"]}, {"method": "PET-OMat (a learned potential that was trained on PBE), at its own relaxed structure and not DFT's", "program": "UPET 0.3.1; MACE 0.3.16; ASE 3.30", "calculation": "a look by learned potentials", "values": {"volume": 21.34}, "minus_measured": {"volume": 1.21}, "vCPU_hours": 0.59, "longest_run": "The learned potentials MACE-MPA-0, PET-MAD, PET-OMat and PET-OMATPES, relaxation in each (32 atoms): 1.9 min on 4 vCPUs (AMD EPYC)", "time_is_shared_with": ["PET-MAD", "PET-OMATPES", "MACE-MPA-0"]}, {"method": "PET-OMATPES (a learned potential that was trained on r²SCAN), at its own relaxed structure and not DFT's", "program": "UPET 0.3.1; MACE 0.3.16; ASE 3.30", "calculation": "a look by learned potentials", "values": {"volume": 20.23}, "minus_measured": {"volume": 0.1}, "vCPU_hours": 0.59, "longest_run": "The learned potentials MACE-MPA-0, PET-MAD, PET-OMat and PET-OMATPES, relaxation in each (32 atoms): 1.9 min on 4 vCPUs (AMD EPYC)", "time_is_shared_with": ["PET-MAD", "PET-OMat", "MACE-MPA-0"]}], "the local density approximation": [{"method": "LDA", "program": "our DFT code", "values": {"volume": 18.44, "a": 7.994, "b": 6.075, "c": 10.634}, "minus_measured": {"volume": -1.69, "a": -0.245, "b": -0.181, "c": -0.303}, "volume_above_measured_percent": -8.4, "vCPU_hours": 0.3, "longest_run": "Our DFT code, LDA single point (28 atoms, 24 k-points, spin-polarised): 47 s on 4 vCPUs (AMD EPYC)"}], "GGAs": [{"method": "AM05", "program": "VASP 6.6.1", "values": {"volume": 20.9, "a": 8.437, "b": 6.276, "c": 11.05}, "minus_measured": {"volume": 0.77, "a": 0.198, "b": 0.02, "c": 0.113}, "volume_above_measured_percent": 3.8}, {"method": "BLYP", "program": "our DFT code", "values": {"volume": 22.65, "a": 8.592, "b": 6.456, "c": 11.435}, "minus_measured": {"volume": 2.52, "a": 0.353, "b": 0.2, "c": 0.498}, "volume_above_measured_percent": 12.5, "vCPU_hours": 0.4, "longest_run": "Our DFT code, BLYP single point (28 atoms, 24 k-points, spin-polarised): 57 s on 4 vCPUs (AMD EPYC)"}, {"method": "PBE", "program": "VASP 6.6.1", "values": {"volume": 21.5, "a": 8.495, "b": 6.344, "c": 11.171}, "minus_measured": {"volume": 1.37, "a": 0.256, "b": 0.088, "c": 0.234}, "volume_above_measured_percent": 6.8}, {"method": "PBE", "program": "our DFT code", "values": {"volume": 21.49, "a": 8.482, "b": 6.344, "c": 11.183}, "minus_measured": {"volume": 1.36, "a": 0.243, "b": 0.088, "c": 0.246}, "volume_above_measured_percent": 6.7, "vCPU_hours": 0.29, "longest_run": "Our DFT code, PBE single point (28 atoms, 24 k-points, spin-polarised): 61 s on 4 vCPUs (AMD EPYC)"}, {"method": "PBEsol", "program": "our DFT code", "values": {"volume": 19.83, "a": 8.234, "b": 6.2, "c": 10.876}, "minus_measured": {"volume": -0.3, "a": -0.005, "b": -0.056, "c": -0.061}, "volume_above_measured_percent": -1.5, "vCPU_hours": 0.3, "longest_run": "Our DFT code, PBEsol single point (28 atoms, 24 k-points, spin-polarised): 53 s on 4 vCPUs (AMD EPYC)"}, {"method": "PBEsol", "program": "VASP 6.6.1", "values": {"volume": 19.86, "a": 8.241, "b": 6.202, "c": 10.878}, "minus_measured": {"volume": -0.27, "a": 0.002, "b": -0.054, "c": -0.059}, "volume_above_measured_percent": -1.4}, {"method": "revPBE", "program": "our DFT code", "values": {"volume": 23.62, "a": 8.979, "b": 6.414, "c": 11.485}, "minus_measured": {"volume": 3.49, "a": 0.74, "b": 0.158, "c": 0.548}, "volume_above_measured_percent": 17.3, "vCPU_hours": 0.83, "longest_run": "Our DFT code, revPBE relaxation (28 atoms, 24 k-points, 15 steps): 2.3 min on 16 vCPUs (Intel Xeon)"}, {"method": "RPBE", "program": "our DFT code", "values": {"volume": 24.04, "a": 9.018, "b": 6.451, "c": 11.57}, "minus_measured": {"volume": 3.91, "a": 0.779, "b": 0.195, "c": 0.633}, "volume_above_measured_percent": 19.4, "vCPU_hours": 0.5, "longest_run": "Our DFT code, RPBE relaxation (28 atoms, 24 k-points, 12 steps): 60 s on 16 vCPUs (AMD EPYC)"}], "GGAs with dispersion forces": [{"method": "BEEF-vdW", "program": "VASP 6.6.1", "values": {"volume": 22.1, "a": 8.56, "b": 6.408, "c": 11.283}, "minus_measured": {"volume": 1.97, "a": 0.321, "b": 0.152, "c": 0.346}, "volume_above_measured_percent": 9.8}, {"method": "optB86b-vdW", "program": "VASP 6.6.1", "values": {"volume": 19.88, "a": 8.223, "b": 6.218, "c": 10.887}, "minus_measured": {"volume": -0.25, "a": -0.016, "b": -0.038, "c": -0.05}, "volume_above_measured_percent": -1.3}, {"method": "optB88-vdW", "program": "VASP 6.6.1", "values": {"volume": 19.98, "a": 8.234, "b": 6.231, "c": 10.904}, "minus_measured": {"volume": -0.15, "a": -0.005, "b": -0.025, "c": -0.033}, "volume_above_measured_percent": -0.8}, {"method": "PBE+D3", "program": "our DFT code", "values": {"volume": 20.51, "a": 8.297, "b": 6.283, "c": 11.015}, "minus_measured": {"volume": 0.38, "a": 0.058, "b": 0.027, "c": 0.078}, "volume_above_measured_percent": 1.9, "vCPU_hours": 0.29, "longest_run": "Our DFT code, PBE+D3 single point (28 atoms, 24 k-points, spin-polarised): 59 s on 4 vCPUs (AMD EPYC)"}, {"method": "rev-vdW-DF2", "program": "VASP 6.6.1", "values": {"volume": 19.99, "a": 8.229, "b": 6.233, "c": 10.912}, "minus_measured": {"volume": -0.14, "a": -0.01, "b": -0.023, "c": -0.025}, "volume_above_measured_percent": -0.7}, {"method": "revPBE+D3", "program": "our DFT code", "values": {"volume": 21.33, "a": 8.425, "b": 6.352, "c": 11.162}, "minus_measured": {"volume": 1.2, "a": 0.186, "b": 0.096, "c": 0.225}, "volume_above_measured_percent": 6.0, "vCPU_hours": 0.4, "longest_run": "Our DFT code, revPBE+D3 single point (28 atoms, 24 k-points, spin-polarised): 65 s on 4 vCPUs (AMD EPYC)"}, {"method": "rVV10", "program": "VASP 6.6.1", "values": {"volume": 19.96, "a": 8.188, "b": 6.246, "c": 10.926}, "minus_measured": {"volume": -0.17, "a": -0.051, "b": -0.01, "c": -0.011}, "volume_above_measured_percent": -0.9}, {"method": "vdW-DF-cx", "program": "VASP 6.6.1", "values": {"volume": 19.93, "a": 8.258, "b": 6.21, "c": 10.885}, "minus_measured": {"volume": -0.2, "a": 0.019, "b": -0.046, "c": -0.052}, "volume_above_measured_percent": -1.0}, {"method": "vdW-DF2", "program": "VASP 6.6.1", "values": {"volume": 21.35, "a": 8.367, "b": 6.388, "c": 11.183}, "minus_measured": {"volume": 1.22, "a": 0.128, "b": 0.132, "c": 0.246}, "volume_above_measured_percent": 6.0}, {"method": "vdW-DF3-opt2", "program": "VASP 6.6.1", "values": {"volume": 19.71, "a": 8.19, "b": 6.205, "c": 10.86}, "minus_measured": {"volume": -0.42, "a": -0.049, "b": -0.051, "c": -0.077}, "volume_above_measured_percent": -2.1}], "meta-GGAs": [{"method": "LAK", "program": "VASP 6.6.1", "values": {"volume": 20.12, "a": 8.211, "b": 6.262, "c": 10.955}, "minus_measured": {"volume": -0.01, "a": -0.028, "b": 0.006, "c": 0.018}, "volume_above_measured_percent": -0.1}, {"method": "MS2", "program": "VASP 6.6.1", "values": {"volume": 20.42, "a": 8.338, "b": 6.253, "c": 10.967}, "minus_measured": {"volume": 0.29, "a": 0.099, "b": -0.003, "c": 0.03}, "volume_above_measured_percent": 1.4}, {"method": "revTPSS", "program": "VASP 6.6.1", "values": {"volume": 20.85, "a": 8.447, "b": 6.272, "c": 11.017}, "minus_measured": {"volume": 0.72, "a": 0.208, "b": 0.016, "c": 0.08}, "volume_above_measured_percent": 3.5}, {"method": "r²SCAN", "program": "our DFT code", "values": {"volume": 20.29, "a": 8.279, "b": 6.259, "c": 10.961}, "minus_measured": {"volume": 0.16, "a": 0.04, "b": 0.003, "c": 0.024}, "volume_above_measured_percent": 0.8, "vCPU_hours": 0.4, "longest_run": "Our DFT code, r²SCAN single point (28 atoms, 24 k-points, spin-polarised): 94 s on 4 vCPUs (AMD EPYC)"}, {"method": "r²SCAN", "program": "VASP 6.6.1", "values": {"volume": 20.28, "a": 8.281, "b": 6.259, "c": 10.959}, "minus_measured": {"volume": 0.15, "a": 0.042, "b": 0.003, "c": 0.022}, "volume_above_measured_percent": 0.7}, {"method": "r²SCAN", "program": "ABINIT 10.8.3", "values": {"volume": 20.38, "a": 8.292, "b": 6.271, "c": 10.975}, "minus_measured": {"volume": 0.25, "a": 0.053, "b": 0.015, "c": 0.038}, "volume_above_measured_percent": 1.2}, {"method": "r²SCAN+D3", "program": "our DFT code", "values": {"volume": 19.87, "a": 8.205, "b": 6.224, "c": 10.891}, "minus_measured": {"volume": -0.26, "a": -0.034, "b": -0.032, "c": -0.046}, "volume_above_measured_percent": -1.3, "vCPU_hours": 0.46, "longest_run": "Our DFT code, r²SCAN+D3 single point (28 atoms, 24 k-points, spin-polarised): 89 s on 4 vCPUs (AMD EPYC)"}, {"method": "r²SCAN+D4", "program": "our DFT code", "values": {"volume": 19.99, "a": 8.228, "b": 6.236, "c": 10.911}, "minus_measured": {"volume": -0.14, "a": -0.011, "b": -0.02, "c": -0.026}, "volume_above_measured_percent": -0.7, "vCPU_hours": 0.46, "longest_run": "Our DFT code, r²SCAN+D4 single point (28 atoms, 24 k-points, spin-polarised): 90 s on 4 vCPUs (AMD EPYC)"}, {"method": "r²SCAN+rVV10", "program": "our DFT code", "values": {"volume": 19.58, "a": 8.165, "b": 6.196, "c": 10.837}, "minus_measured": {"volume": -0.55, "a": -0.074, "b": -0.06, "c": -0.1}, "volume_above_measured_percent": -2.7, "vCPU_hours": 0.48, "longest_run": "Our DFT code, r²SCAN+rVV10 relaxation (28 atoms, 24 k-points, 6 steps): 53 s on 16 vCPUs (AMD EPYC)"}, {"method": "SCAN", "program": "VASP 6.6.1", "values": {"volume": 20.01, "a": 8.257, "b": 6.23, "c": 10.89}, "minus_measured": {"volume": -0.12, "a": 0.018, "b": -0.026, "c": -0.047}, "volume_above_measured_percent": -0.6}], "hybrid functionals": [{"method": "B3LYP", "program": "our DFT code", "values": {"volume": 21.71, "a": 8.456, "b": 6.389, "c": 11.251}, "minus_measured": {"volume": 1.58, "a": 0.217, "b": 0.133, "c": 0.314}, "volume_above_measured_percent": 7.8, "vCPU_hours": 2.2, "longest_run": "Our DFT code, B3LYP relaxation (28 atoms, 8 k-points, 7 steps): 4.8 min on 16 vCPUs (AMD EPYC)"}, {"method": "HSE06", "program": "our DFT code", "values": {"volume": 20.9, "a": 8.39, "b": 6.297, "c": 11.078}, "minus_measured": {"volume": 0.77, "a": 0.151, "b": 0.041, "c": 0.141}, "volume_above_measured_percent": 3.8, "vCPU_hours": 2.8, "longest_run": "Our DFT code, HSE06 relaxation (28 atoms, 8 k-points, 6 steps): 5.5 min on 16 vCPUs (AMD EPYC)"}, {"method": "HSE06", "program": "VASP 6.6.1", "values": {"volume": 20.81, "a": 8.372, "b": 6.291, "c": 11.064}, "minus_measured": {"volume": 0.68, "a": 0.133, "b": 0.035, "c": 0.127}, "volume_above_measured_percent": 3.4}, {"method": "HSE06+D3", "program": "our DFT code", "values": {"volume": 19.62, "a": 8.155, "b": 6.201, "c": 10.862}, "minus_measured": {"volume": -0.51, "a": -0.084, "b": -0.055, "c": -0.075}, "volume_above_measured_percent": -2.6, "vCPU_hours": 1.9, "longest_run": "Our DFT code, HSE06+D3 relaxation (28 atoms, 8 k-points, 6 steps): 4.1 min on 16 vCPUs (AMD EPYC)"}, {"method": "HSEsol", "program": "our DFT code", "values": {"volume": 19.68, "a": 8.199, "b": 6.188, "c": 10.861}, "minus_measured": {"volume": -0.45, "a": -0.04, "b": -0.068, "c": -0.076}, "volume_above_measured_percent": -2.2, "vCPU_hours": 1.6, "longest_run": "Our DFT code, HSEsol relaxation (28 atoms, 8 k-points, 5 steps): 3.4 min on 16 vCPUs (AMD EPYC)"}, {"method": "PBE0", "program": "our DFT code", "values": {"volume": 20.85, "a": 8.384, "b": 6.289, "c": 11.073}, "minus_measured": {"volume": 0.72, "a": 0.145, "b": 0.033, "c": 0.136}, "volume_above_measured_percent": 3.6, "vCPU_hours": 1.9, "longest_run": "Our DFT code, PBE0 relaxation (28 atoms, 8 k-points, 6 steps): 4.1 min on 16 vCPUs (AMD EPYC)"}, {"method": "r²SCAN0", "program": "our DFT code", "values": {"volume": 20.05, "a": 8.239, "b": 6.236, "c": 10.926}, "minus_measured": {"volume": -0.08, "a": 0.0, "b": -0.02, "c": -0.011}, "volume_above_measured_percent": -0.4, "vCPU_hours": 1.8, "longest_run": "Our DFT code, r²SCAN0 relaxation (28 atoms, 8 k-points, 6 steps): 3.5 min on 16 vCPUs (AMD EPYC)"}, {"method": "r²SCANh", "program": "our DFT code", "values": {"volume": 20.19, "a": 8.263, "b": 6.251, "c": 10.948}, "minus_measured": {"volume": 0.06, "a": 0.024, "b": -0.005, "c": 0.011}, "volume_above_measured_percent": 0.3, "vCPU_hours": 1.8, "longest_run": "Our DFT code, r²SCANh relaxation (28 atoms, 8 k-points, 5 steps): 3.6 min on 16 vCPUs (AMD EPYC)"}]}, "without_a_value": [{"methods": ["r²SCAN-L in VASP"], "why": "Our set-up doesn't run it."}, {"methods": ["OFR2 in VASP"], "why": "Our set-up doesn't run it."}]}